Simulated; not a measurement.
{"formula": "LiI", "space_group": "Fm-3m", "property": "stiffness", "units": {"elastic constant C₁₁": "GPa", "elastic constant C₁₂": "GPa", "elastic constant C₄₄": "GPa"}, "notes": ["The starting structure is a measured one from the Crystallography Open Database, with 2 atoms in the primitive cell.", "A method without structure_from relaxed the crystal itself. Its time sums all of its runs on this crystal, with any search of magnetic orders. A method with structure_from starts from that ground state, whose runs its time leaves out, and so does one with relaxed_again_from, which then relaxes the crystal by its own method. Runs on elements and free atoms, which many crystals share, are mostly left out too. Machines differ, so like runs' times can differ severalfold. K-points are counted before symmetry."], "measured": [{"quantity": "elastic constant C₁₁", "value": 29.2, "conditions": "an adiabatic constant, at room temperature", "source": "quoted on the web site homepages.ucl.ac.uk"}, {"quantity": "elastic constant C₁₂", "value": 14.3, "conditions": "an adiabatic constant, at room temperature", "source": "quoted on the web site homepages.ucl.ac.uk"}, {"quantity": "elastic constant C₄₄", "value": 14.2, "conditions": "at room temperature", "source": "quoted on the web site homepages.ucl.ac.uk"}], "calculated": {"the local density approximation": [{"method": "LDA", "program": "our DFT code", "structure_from": "LDA", "calculation": "small strains", "values": {"elastic constant C₁₁": 48.7, "elastic constant C₁₂": 14.2, "elastic constant C₄₄": 16.9}, "minus_measured": {"elastic constant C₁₁": 19.5, "elastic constant C₁₂": -0.1, "elastic constant C₄₄": 2.7}, "vCPU_hours": 0.0022, "longest_run": "Our DFT code, LDA relaxation in a fixed cell for the elastic constants (2 atoms, 7×7×7 k-mesh, 1 step): 1 s on 4 vCPUs (Intel Xeon)"}], "GGAs": [{"method": "AM05", "program": "VASP 6.6.1", "structure_from": "AM05", "calculation": "small strains", "values": {"elastic constant C₁₁": 34.7, "elastic constant C₁₂": 11.4, "elastic constant C₄₄": 14.2}, "minus_measured": {"elastic constant C₁₁": 5.5, "elastic constant C₁₂": -2.9, "elastic constant C₄₄": 0.0}}, {"method": "BLYP", "program": "our DFT code", "structure_from": "BLYP", "calculation": "small strains", "values": {"elastic constant C₁₁": 22.1, "elastic constant C₁₂": 14.1, "elastic constant C₄₄": 13.4}, "minus_measured": {"elastic constant C₁₁": -7.1, "elastic constant C₁₂": -0.2, "elastic constant C₄₄": -0.8}, "vCPU_hours": 0.0022, "longest_run": "Our DFT code, BLYP relaxation in a fixed cell for the elastic constants (2 atoms, 7×7×7 k-mesh, 1 step): 1 s on 4 vCPUs (Intel Xeon)"}, {"method": "PBE", "program": "our DFT code", "structure_from": "PBE", "calculation": "small strains", "values": {"elastic constant C₁₁": 33.2, "elastic constant C₁₂": 13.2, "elastic constant C₄₄": 14.3}, "minus_measured": {"elastic constant C₁₁": 4.0, "elastic constant C₁₂": -1.1, "elastic constant C₄₄": 0.1}, "vCPU_hours": 0.014, "longest_run": "Our DFT code, PBE relaxation in a fixed cell for the elastic constants (2 atoms, 7×7×7 k-mesh, 1 step): 7 s on 4 vCPUs (Intel Xeon)"}, {"method": "PBEsol", "program": "our DFT code", "structure_from": "PBEsol", "calculation": "small strains", "values": {"elastic constant C₁₁": 42.3, "elastic constant C₁₂": 12.7, "elastic constant C₄₄": 15.0}, "minus_measured": {"elastic constant C₁₁": 13.1, "elastic constant C₁₂": -1.6, "elastic constant C₄₄": 0.8}, "vCPU_hours": 0.0056, "longest_run": "Our DFT code, PBEsol relaxation in a fixed cell for the elastic constants (2 atoms, 7×7×7 k-mesh, 1 step): 4 s on 4 vCPUs (Intel Xeon)"}, {"method": "revPBE", "program": "our DFT code", "structure_from": "revPBE", "calculation": "small strains", "values": {"elastic constant C₁₁": 26.4, "elastic constant C₁₂": 12.2, "elastic constant C₄₄": 13.2}, "minus_measured": {"elastic constant C₁₁": -2.8, "elastic constant C₁₂": -2.1, "elastic constant C₄₄": -1.0}, "vCPU_hours": 0.0033, "longest_run": "Our DFT code, revPBE relaxation in a fixed cell for the elastic constants (2 atoms, 7×7×7 k-mesh, 1 step): 2 s on 4 vCPUs (Intel Xeon)"}, {"method": "RPBE", "program": "our DFT code", "structure_from": "RPBE", "calculation": "small strains", "values": {"elastic constant C₁₁": 25.3, "elastic constant C₁₂": 12.5, "elastic constant C₄₄": 13.3}, "minus_measured": {"elastic constant C₁₁": -3.9, "elastic constant C₁₂": -1.8, "elastic constant C₄₄": -0.9}, "vCPU_hours": 0.0033, "longest_run": "Our DFT code, RPBE relaxation in a fixed cell for the elastic constants (2 atoms, 7×7×7 k-mesh, 1 step): 2 s on 4 vCPUs (Intel Xeon)"}], "GGAs with dispersion forces": [{"method": "BEEF-vdW", "program": "VASP 6.6.1", "structure_from": "BEEF-vdW", "calculation": "small strains", "values": {"elastic constant C₁₁": 32.9, "elastic constant C₁₂": 14.0, "elastic constant C₄₄": 15.3}, "minus_measured": {"elastic constant C₁₁": 3.7, "elastic constant C₁₂": -0.3, "elastic constant C₄₄": 1.1}}, {"method": "optB86b-vdW", "program": "VASP 6.6.1", "structure_from": "optB86b-vdW", "calculation": "small strains", "values": {"elastic constant C₁₁": 40.7, "elastic constant C₁₂": 12.7, "elastic constant C₄₄": 15.5}, "minus_measured": {"elastic constant C₁₁": 11.5, "elastic constant C₁₂": -1.6, "elastic constant C₄₄": 1.3}}, {"method": "optB88-vdW", "program": "VASP 6.6.1", "structure_from": "optB88-vdW", "calculation": "small strains", "values": {"elastic constant C₁₁": 38.4, "elastic constant C₁₂": 13.6, "elastic constant C₄₄": 15.5}, "minus_measured": {"elastic constant C₁₁": 9.2, "elastic constant C₁₂": -0.7, "elastic constant C₄₄": 1.3}}, {"method": "PBE+D3", "program": "our DFT code", "structure_from": "PBE+D3", "calculation": "small strains", "values": {"elastic constant C₁₁": 46.9, "elastic constant C₁₂": 13.1, "elastic constant C₄₄": 17.0}, "minus_measured": {"elastic constant C₁₁": 17.7, "elastic constant C₁₂": -1.2, "elastic constant C₄₄": 2.8}, "vCPU_hours": 0.0044, "longest_run": "Our DFT code, PBE+D3 relaxation in a fixed cell for the elastic constants (2 atoms, 7×7×7 k-mesh, 1 step): 2 s on 4 vCPUs (Intel Xeon)"}, {"method": "rev-vdW-DF2", "program": "VASP 6.6.1", "structure_from": "rev-vdW-DF2", "calculation": "small strains", "values": {"elastic constant C₁₁": 39.7, "elastic constant C₁₂": 12.8, "elastic constant C₄₄": 15.5}, "minus_measured": {"elastic constant C₁₁": 10.5, "elastic constant C₁₂": -1.5, "elastic constant C₄₄": 1.3}}, {"method": "revPBE+D3", "program": "our DFT code", "structure_from": "revPBE+D3", "calculation": "small strains", "values": {"elastic constant C₁₁": 53.7, "elastic constant C₁₂": 11.9, "elastic constant C₄₄": 18.4}, "minus_measured": {"elastic constant C₁₁": 24.5, "elastic constant C₁₂": -2.4, "elastic constant C₄₄": 4.2}, "vCPU_hours": 0.0033, "longest_run": "Our DFT code, revPBE+D3 relaxation in a fixed cell for the elastic constants (2 atoms, 7×7×7 k-mesh, 1 step): 2 s on 4 vCPUs (Intel Xeon)"}, {"method": "rVV10", "program": "VASP 6.6.1", "structure_from": "rVV10", "calculation": "small strains", "values": {"elastic constant C₁₁": 38.3, "elastic constant C₁₂": 14.9, "elastic constant C₄₄": 15.1}, "minus_measured": {"elastic constant C₁₁": 9.1, "elastic constant C₁₂": 0.6, "elastic constant C₄₄": 0.9}}, {"method": "vdW-DF-cx", "program": "VASP 6.6.1", "structure_from": "vdW-DF-cx", "calculation": "small strains", "values": {"elastic constant C₁₁": 43.5, "elastic constant C₁₂": 12.1, "elastic constant C₄₄": 15.2}, "minus_measured": {"elastic constant C₁₁": 14.3, "elastic constant C₁₂": -2.2, "elastic constant C₄₄": 1.0}}, {"method": "vdW-DF2", "program": "VASP 6.6.1", "structure_from": "vdW-DF2", "calculation": "small strains", "values": {"elastic constant C₁₁": 28.0, "elastic constant C₁₂": 14.9, "elastic constant C₄₄": 14.3}, "minus_measured": {"elastic constant C₁₁": -1.2, "elastic constant C₁₂": 0.6, "elastic constant C₄₄": 0.1}}, {"method": "vdW-DF3-opt2", "program": "VASP 6.6.1", "structure_from": "vdW-DF3-opt2", "calculation": "small strains", "values": {"elastic constant C₁₁": 41.8, "elastic constant C₁₂": 13.1, "elastic constant C₄₄": 15.9}, "minus_measured": {"elastic constant C₁₁": 12.6, "elastic constant C₁₂": -1.2, "elastic constant C₄₄": 1.7}}], "meta-GGAs": [{"method": "LAK", "program": "VASP 6.6.1", "relaxed_again_from": "LAK", "calculation": "small strains", "values": {"elastic constant C₁₁": 30.6, "elastic constant C₁₂": 15.0, "elastic constant C₄₄": 15.1}, "minus_measured": {"elastic constant C₁₁": 1.4, "elastic constant C₁₂": 0.7, "elastic constant C₄₄": 0.9}, "notes_on_the_results": {"notes": ["VASP left the PAW compensation charge out of the functional (LNOAUGXC), except in each run's rough start in PBEsol."]}}, {"method": "MS2", "program": "VASP 6.6.1", "structure_from": "MS2", "calculation": "small strains", "values": {"elastic constant C₁₁": 37.8, "elastic constant C₁₂": 13.7, "elastic constant C₄₄": 16.9}, "minus_measured": {"elastic constant C₁₁": 8.6, "elastic constant C₁₂": -0.6, "elastic constant C₄₄": 2.7}}, {"method": "r²SCAN", "program": "our DFT code", "structure_from": "r²SCAN", "calculation": "small strains", "values": {"elastic constant C₁₁": 35.7, "elastic constant C₁₂": 13.5, "elastic constant C₄₄": 15.6}, "minus_measured": {"elastic constant C₁₁": 6.5, "elastic constant C₁₂": -0.8, "elastic constant C₄₄": 1.4}, "vCPU_hours": 0.0089, "longest_run": "Our DFT code, r²SCAN relaxation in a fixed cell for the elastic constants (2 atoms, 7×7×7 k-mesh, 1 step): 4 s on 4 vCPUs (Intel Xeon)"}, {"method": "r²SCAN", "program": "VASP 6.6.1", "relaxed_again_from": "r²SCAN", "calculation": "small strains", "values": {"elastic constant C₁₁": 35.4, "elastic constant C₁₂": 13.4, "elastic constant C₄₄": 15.5}, "minus_measured": {"elastic constant C₁₁": 6.2, "elastic constant C₁₂": -0.9, "elastic constant C₄₄": 1.3}, "notes_on_the_results": {"notes": ["VASP left the PAW compensation charge out of the functional (LNOAUGXC), except in each run's rough start in PBEsol."]}}, {"method": "r²SCAN+D3", "program": "our DFT code", "structure_from": "r²SCAN+D3", "calculation": "small strains", "values": {"elastic constant C₁₁": 41.1, "elastic constant C₁₂": 13.5, "elastic constant C₄₄": 16.8}, "minus_measured": {"elastic constant C₁₁": 11.9, "elastic constant C₁₂": -0.8, "elastic constant C₄₄": 2.6}, "vCPU_hours": 0.0056, "longest_run": "Our DFT code, r²SCAN+D3 relaxation in a fixed cell for the elastic constants (2 atoms, 7×7×7 k-mesh, 1 step): 3 s on 4 vCPUs (Intel Xeon)"}, {"method": "r²SCAN+D4", "program": "our DFT code", "structure_from": "r²SCAN+D4", "calculation": "small strains", "values": {"elastic constant C₁₁": 38.2, "elastic constant C₁₂": 13.5, "elastic constant C₄₄": 16.2}, "minus_measured": {"elastic constant C₁₁": 9.0, "elastic constant C₁₂": -0.8, "elastic constant C₄₄": 2.0}, "vCPU_hours": 0.0089, "longest_run": "Our DFT code, r²SCAN+D4 relaxation in a fixed cell for the elastic constants (2 atoms, 7×7×7 k-mesh, 1 step): 4 s on 4 vCPUs (Intel Xeon)"}, {"method": "r²SCAN+rVV10", "program": "our DFT code", "structure_from": "r²SCAN+rVV10", "calculation": "small strains", "values": {"elastic constant C₁₁": 40.9, "elastic constant C₁₂": 13.6, "elastic constant C₄₄": 16.4}, "minus_measured": {"elastic constant C₁₁": 11.7, "elastic constant C₁₂": -0.7, "elastic constant C₄₄": 2.2}, "vCPU_hours": 0.013, "longest_run": "Our DFT code, r²SCAN+rVV10 relaxation in a fixed cell for the elastic constants (2 atoms, 7×7×7 k-mesh, 1 step): 6 s on 4 vCPUs (Intel Xeon)"}, {"method": "SCAN", "program": "VASP 6.6.1", "structure_from": "SCAN", "calculation": "small strains", "values": {"elastic constant C₁₁": 38.2, "elastic constant C₁₂": 14.0, "elastic constant C₄₄": 14.6}, "minus_measured": {"elastic constant C₁₁": 9.0, "elastic constant C₁₂": -0.3, "elastic constant C₄₄": 0.4}}], "hybrid functionals": [{"method": "B3LYP", "program": "our DFT code", "structure_from": "B3LYP", "calculation": "small strains in a hybrid", "notes": ["Our DFT code strained the relaxed crystal in B3LYP. Its stresses are corrected for a coarse k-mesh by runs of r²SCAN."], "values": {"elastic constant C₁₁": 24.7, "elastic constant C₁₂": 14.5, "elastic constant C₄₄": 14.3}, "minus_measured": {"elastic constant C₁₁": -4.5, "elastic constant C₁₂": 0.2, "elastic constant C₄₄": 0.1}, "vCPU_hours": 0.034, "longest_run": "Our DFT code, r²SCAN relaxation in a fixed cell for the elastic constants (2 atoms, 7×7×7 k-mesh, 1 step): 3 s on 4 vCPUs (AMD EPYC)"}, {"method": "HSE06", "program": "our DFT code", "structure_from": "HSE06", "calculation": "small strains in HSE06", "notes": ["Our DFT code strained the relaxed crystal in HSE06. Its stresses are corrected for a coarse k-mesh by runs of r²SCAN."], "values": {"elastic constant C₁₁": 33.4, "elastic constant C₁₂": 13.1, "elastic constant C₄₄": 15.1}, "minus_measured": {"elastic constant C₁₁": 4.2, "elastic constant C₁₂": -1.2, "elastic constant C₄₄": 0.9}, "vCPU_hours": 0.058, "longest_run": "Our DFT code, r²SCAN relaxation in a fixed cell for the elastic constants (2 atoms, 7×7×7 k-mesh, 1 step): 7 s on 4 vCPUs (Intel Xeon)"}, {"method": "HSE06+D3", "program": "our DFT code", "structure_from": "HSE06+D3", "calculation": "small strains in HSE06", "notes": ["Our DFT code strained the relaxed crystal in HSE06+D3. Its stresses are corrected for a coarse k-mesh by runs of r²SCAN+rVV10."], "values": {"elastic constant C₁₁": 50.3, "elastic constant C₁₂": 13.2, "elastic constant C₄₄": 18.7}, "minus_measured": {"elastic constant C₁₁": 21.1, "elastic constant C₁₂": -1.1, "elastic constant C₄₄": 4.5}, "vCPU_hours": 0.068, "longest_run": "Our DFT code, r²SCAN+rVV10 single point for the elastic constants (2 atoms, 4×4×4 k-mesh): 6 s on 4 vCPUs (Intel Xeon)"}, {"method": "HSEsol", "program": "our DFT code", "structure_from": "HSEsol", "calculation": "small strains in a hybrid", "notes": ["Our DFT code strained the relaxed crystal in HSEsol. Its stresses are corrected for a coarse k-mesh by runs of r²SCAN."], "values": {"elastic constant C₁₁": 39.8, "elastic constant C₁₂": 13.0, "elastic constant C₄₄": 15.6}, "minus_measured": {"elastic constant C₁₁": 10.6, "elastic constant C₁₂": -1.3, "elastic constant C₄₄": 1.4}, "vCPU_hours": 0.054, "longest_run": "Our DFT code, HSEsol relaxation in a fixed cell for the elastic constants (2 atoms, 4×4×4 k-mesh, 1 step): 5 s on 16 vCPUs (AMD EPYC)"}, {"method": "PBE0", "program": "our DFT code", "structure_from": "PBE0", "calculation": "small strains in a hybrid", "notes": ["Our DFT code strained the relaxed crystal in PBE0. Its stresses are corrected for a coarse k-mesh by runs of r²SCAN."], "values": {"elastic constant C₁₁": 34.4, "elastic constant C₁₂": 13.3, "elastic constant C₄₄": 15.2}, "minus_measured": {"elastic constant C₁₁": 5.2, "elastic constant C₁₂": -1.0, "elastic constant C₄₄": 1.0}, "vCPU_hours": 0.056, "longest_run": "Our DFT code, PBE0 relaxation in a fixed cell for the elastic constants (2 atoms, 4×4×4 k-mesh, 1 step): 5 s on 16 vCPUs (AMD EPYC)"}, {"method": "r²SCAN0", "program": "our DFT code", "structure_from": "r²SCAN0", "calculation": "small strains in a hybrid", "notes": ["Our DFT code strained the relaxed crystal in r²SCAN0. Its stresses are corrected for a coarse k-mesh by runs of r²SCAN."], "values": {"elastic constant C₁₁": 35.8, "elastic constant C₁₂": 13.4, "elastic constant C₄₄": 15.8}, "minus_measured": {"elastic constant C₁₁": 6.6, "elastic constant C₁₂": -0.9, "elastic constant C₄₄": 1.6}, "vCPU_hours": 0.05, "longest_run": "Our DFT code, r²SCAN0 relaxation in a fixed cell for the elastic constants (2 atoms, 4×4×4 k-mesh, 1 step): 5 s on 16 vCPUs (AMD EPYC)"}, {"method": "r²SCANh", "program": "our DFT code", "structure_from": "r²SCANh", "calculation": "small strains in a hybrid", "notes": ["Our DFT code strained the relaxed crystal in r²SCANh. Its stresses are corrected for a coarse k-mesh by runs of r²SCAN."], "values": {"elastic constant C₁₁": 35.2, "elastic constant C₁₂": 13.3, "elastic constant C₄₄": 15.6}, "minus_measured": {"elastic constant C₁₁": 6.0, "elastic constant C₁₂": -1.0, "elastic constant C₄₄": 1.4}, "vCPU_hours": 0.05, "longest_run": "Our DFT code, r²SCANh relaxation in a fixed cell for the elastic constants (2 atoms, 4×4×4 k-mesh, 1 step): 5 s on 16 vCPUs (AMD EPYC)"}]}, "without_a_value": [{"methods": ["small strains, on revTPSS in VASP"], "why": "Our set-up doesn't run it: It has no ground state to start from."}, {"methods": ["small strains, on OFR2 in VASP"], "why": "Our set-up doesn't run it: It has no ground state to start from."}]}